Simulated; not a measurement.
{"formula": "GaSb", "space_group": "F-43m", "property": "heat capacity and entropy", "units": {"heat capacity": "J/(K·mol of atoms)", "standard entropy": "J/(K·mol of atoms)"}, "notes": ["A measured heat capacity is at constant pressure, and so tends to lie above one at constant volume. It also includes any share of the spins and of the conduction electrons.", "A measured entropy includes any share of the spins and of the conduction electrons, and what expansion adds, which a value at a fixed volume leaves out.", "The starting structure is a calculated one from the Materials Project, with 2 atoms in the primitive cell.", "A method without structure_from relaxed the crystal itself. Its time sums all of its runs on this crystal, with any search of magnetic orders. A method with structure_from starts from that ground state, whose runs its time leaves out, and so does one with relaxed_again_from, which then relaxes the crystal by its own method. Runs on elements and free atoms, which many crystals share, are mostly left out too. Machines differ, so like runs' times can differ severalfold. K-points are counted before symmetry."], "measured": [{"quantity": "heat capacity", "value": 24.25, "conditions": "at 298.15 K, from a thermochemical table", "source": "quoted by the CRC Handbook of Chemistry and Physics, 2000"}, {"quantity": "standard entropy", "value": 38.05, "conditions": "at 298.15 K, from a thermochemical table", "source": "quoted by the CRC Handbook of Chemistry and Physics, 2000"}], "calculated": {"learned potentials": [{"method": "PET-MAD", "program": "the learned potential PET-MAD", "relaxed_again_from": "r²SCAN+rVV10", "calculation": "harmonic phonons in a learned potential", "qualified_as": {"heat capacity": "harmonic, at constant volume, on a structure that the potential relaxed and DFT didn't, at 298 K", "standard entropy": "harmonic, on a structure that the potential relaxed and DFT didn't, at 298 K"}, "values": {"heat capacity": 23.8, "standard entropy": 38.4}, "minus_measured": {"heat capacity": -0.4, "standard entropy": 0.4}, "vCPU_hours": 0.029, "longest_run": "phonopy, phonon spectrum and thermal properties from given force constants (2 atoms): 2 s on 4 vCPUs (AMD EPYC)"}, {"method": "PET-MAD, quasi-harmonic to first order, at constant pressure, on a structure that the potential relaxed and DFT didn't, at 300 K", "program": "the learned potential PET-MAD", "relaxed_again_from": "r²SCAN+rVV10", "calculation": "quasi-harmonic phonons in a learned potential", "values": {"heat capacity": 23.9}, "minus_measured": {"heat capacity": -0.4}, "vCPU_hours": 0.05, "longest_run": "The learned potential PET-MAD, relaxation, and quasi-harmonic phonons in supercells (2-atom unit cell): 35 s on 4 vCPUs (AMD EPYC)"}, {"method": "PET-OMAD", "program": "the learned potential PET-OMAD", "relaxed_again_from": "r²SCAN+rVV10", "calculation": "harmonic phonons in a learned potential", "qualified_as": {"heat capacity": "harmonic, at constant volume, on a structure that the potential relaxed and DFT didn't, at 298 K", "standard entropy": "harmonic, on a structure that the potential relaxed and DFT didn't, at 298 K"}, "values": {"heat capacity": 23.8, "standard entropy": 39.4}, "minus_measured": {"heat capacity": -0.4, "standard entropy": 1.4}, "vCPU_hours": 0.022, "longest_run": "phonopy, phonon spectrum and thermal properties from given force constants (2 atoms): 2 s on 4 vCPUs (AMD EPYC)"}, {"method": "PET-OMAD, quasi-harmonic to first order, at constant pressure, on a structure that the potential relaxed and DFT didn't, at 300 K", "program": "the learned potential PET-OMAD", "relaxed_again_from": "r²SCAN+rVV10", "calculation": "quasi-harmonic phonons in a learned potential", "values": {"heat capacity": 23.9}, "minus_measured": {"heat capacity": -0.4}, "vCPU_hours": 0.036, "longest_run": "The learned potential PET-OMAD, relaxation, and quasi-harmonic phonons in supercells (2-atom unit cell): 25 s on 4 vCPUs (AMD EPYC)"}, {"method": "PET-OMat", "program": "the learned potential PET-OMat", "relaxed_again_from": "r²SCAN+rVV10", "calculation": "harmonic phonons in a learned potential", "qualified_as": {"heat capacity": "harmonic, at constant volume, on a structure that the potential relaxed and DFT didn't, at 298 K", "standard entropy": "harmonic, on a structure that the potential relaxed and DFT didn't, at 298 K"}, "values": {"heat capacity": 23.9, "standard entropy": 39.2}, "minus_measured": {"heat capacity": -0.4, "standard entropy": 1.2}, "vCPU_hours": 0.019, "longest_run": "phonopy, phonon spectrum and thermal properties from given force constants (2 atoms): 2 s on 4 vCPUs (AMD EPYC)"}, {"method": "PET-OMat, quasi-harmonic to first order, at constant pressure, on a structure that the potential relaxed and DFT didn't, at 300 K", "program": "the learned potential PET-OMat", "relaxed_again_from": "r²SCAN+rVV10", "calculation": "quasi-harmonic phonons in a learned potential", "values": {"heat capacity": 24.1}, "minus_measured": {"heat capacity": -0.1}, "vCPU_hours": 0.036, "longest_run": "The learned potential PET-OMat, relaxation, and quasi-harmonic phonons in supercells (2-atom unit cell): 23 s on 4 vCPUs (AMD EPYC)"}], "GGAs": [{"method": "PBEsol", "program": "dft", "relaxed_again_from": "r²SCAN+rVV10", "calculation": "harmonic phonons", "qualified_as": {"heat capacity": "harmonic, at constant volume, at 298 K, on the crystal relaxed again in that", "standard entropy": "harmonic, at 298 K, on the crystal relaxed again in that"}, "values": {"heat capacity": 23.8, "standard entropy": 38.9}, "minus_measured": {"heat capacity": -0.4, "standard entropy": 0.9}, "vCPU_hours": 1.6, "longest_run": "PBEsol single point (2 atoms, 16×16×16 k-mesh): 1.9 min on 4 vCPUs (Intel Xeon)"}, {"method": "PBEsol, quasi-harmonic to first order, at constant pressure, with the electrons' part, if any, at 300 K, on the crystal relaxed again in that", "program": "The DFT code; the learned potential PET-OMAD; the learned potential PET-MAD; the learned potential PET-OMat", "relaxed_again_from": "r²SCAN+rVV10", "calculation": "quasi-harmonic phonons", "notes": ["Learned potentials only chose its wavevectors and screened its stability."], "values": {"heat capacity": 23.9}, "minus_measured": {"heat capacity": -0.4}, "vCPU_hours": 3.4, "longest_run": "PBEsol single point (12 atoms, 100 k-points): 3.2 min on 4 vCPUs (Intel Xeon)"}], "meta-GGAs": [{"method": "r²SCAN+rVV10", "program": "dft", "structure_from": "r²SCAN+rVV10", "calculation": "harmonic phonons", "qualified_as": {"heat capacity": "harmonic, at constant volume, at 298 K", "standard entropy": "harmonic, at 298 K"}, "values": {"heat capacity": 23.7, "standard entropy": 37.8}, "minus_measured": {"heat capacity": -0.6, "standard entropy": -0.2}, "vCPU_hours": 3.8, "longest_run": "r²SCAN DFPT permittivity and Born charges with their ground state (2 atoms, 9×9×9 k-mesh, 12×12×12 non-uniform k-mesh for the field's response in a reduced basis): 2.2 min on 4 vCPUs (Intel Xeon)"}, {"method": "r²SCAN+rVV10, quasi-harmonic to first order, at constant pressure, with the electrons' part, if any, at 300 K", "program": "The DFT code; the learned potential PET-OMAD; the learned potential PET-MAD; the learned potential PET-OMat", "structure_from": "r²SCAN+rVV10", "calculation": "quasi-harmonic phonons", "notes": ["Learned potentials only chose its wavevectors and screened its stability."], "values": {"heat capacity": 23.8}, "minus_measured": {"heat capacity": -0.4}, "vCPU_hours": 13, "longest_run": "r²SCAN+rVV10 single point (12 atoms, 160 k-points): 3.6 min on 16 vCPUs (Intel Xeon)"}]}}